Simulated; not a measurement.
{"formula": "Na2B4O7", "space_group": "P-1", "property": "cell", "units": {"volume": "Å³ per atom", "a": "Å", "b": "Å", "c": "Å", "α": "degrees", "β": "degrees", "γ": "degrees"}, "notes": ["The measured volume is a single paper's, mostly at room temperature, and other papers' can differ from it by 1 or 2%.", "A calculated cell leaves out zero-point and thermal expansion, unless its method names them.", "The starting structure is a measured one from the Crystallography Open Database, with 52 atoms in the primitive cell.", "The measured cell has been carried to the calculated one's setting, which needn't be its paper's.", "A method without structure_from relaxed the crystal itself. Its time sums all of its runs on this crystal, with any search of magnetic orders. A method with structure_from starts from that ground state, whose runs its time leaves out, and so does one with relaxed_again_from, which then relaxes the crystal by its own method. Runs on elements and free atoms, which many crystals share, are mostly left out too. Machines differ, so like runs' times can differ severalfold. K-points are counted before symmetry."], "measured": [{"quantity": "volume", "value": 11.34, "conditions": "at 298 K", "source": "Nishiyasu and Kyono, Journal of Mineralogical and Petrological Sciences, 2023; COD 1570775"}, {"quantity": "a", "value": 6.549, "conditions": "at 298 K", "source": "Nishiyasu and Kyono, Journal of Mineralogical and Petrological Sciences, 2023; COD 1570775"}, {"quantity": "b", "value": 8.626, "conditions": "at 298 K", "source": "Nishiyasu and Kyono, Journal of Mineralogical and Petrological Sciences, 2023; COD 1570775"}, {"quantity": "c", "value": 10.491, "conditions": "at 298 K", "source": "Nishiyasu and Kyono, Journal of Mineralogical and Petrological Sciences, 2023; COD 1570775"}, {"quantity": "α", "value": 93.25, "conditions": "at 298 K", "source": "Nishiyasu and Kyono, Journal of Mineralogical and Petrological Sciences, 2023; COD 1570775"}, {"quantity": "β", "value": 94.87, "conditions": "at 298 K", "source": "Nishiyasu and Kyono, Journal of Mineralogical and Petrological Sciences, 2023; COD 1570775"}, {"quantity": "γ", "value": 90.84, "conditions": "at 298 K", "source": "Nishiyasu and Kyono, Journal of Mineralogical and Petrological Sciences, 2023; COD 1570775"}], "calculated": {"learned potentials": [{"method": "MACE-MPA-0 (a learned potential that was trained on PBE), at its own relaxed structure and not DFT's", "program": "UPET 0.3.1; MACE 0.3.16; ASE 3.30", "calculation": "a look by learned potentials", "values": {"volume": 11.92}, "minus_measured": {"volume": 0.58}, "vCPU_hours": 3.3, "longest_run": "The learned potentials MACE-MPA-0, PET-MAD, PET-OMat and PET-OMATPES, relaxation in each (92 atoms): 7.0 min on 4 vCPUs (AMD EPYC)", "time_is_shared_with": ["PET-MAD", "PET-OMATPES", "PET-OMat"]}, {"method": "PET-MAD (a learned potential that was trained on r²SCAN), at its own relaxed structure and not DFT's", "program": "UPET 0.3.1; MACE 0.3.16; ASE 3.30", "calculation": "a look by learned potentials", "values": {"volume": 11.18}, "minus_measured": {"volume": -0.16}, "vCPU_hours": 3.3, "longest_run": "The learned potentials MACE-MPA-0, PET-MAD, PET-OMat and PET-OMATPES, relaxation in each (92 atoms): 7.0 min on 4 vCPUs (AMD EPYC)", "time_is_shared_with": ["PET-OMATPES", "PET-OMat", "MACE-MPA-0"]}, {"method": "PET-OMat (a learned potential that was trained on PBE), at its own relaxed structure and not DFT's", "program": "UPET 0.3.1; MACE 0.3.16; ASE 3.30", "calculation": "a look by learned potentials", "values": {"volume": 11.81}, "minus_measured": {"volume": 0.47}, "vCPU_hours": 3.3, "longest_run": "The learned potentials MACE-MPA-0, PET-MAD, PET-OMat and PET-OMATPES, relaxation in each (92 atoms): 7.0 min on 4 vCPUs (AMD EPYC)", "time_is_shared_with": ["PET-MAD", "PET-OMATPES", "MACE-MPA-0"]}, {"method": "PET-OMATPES (a learned potential that was trained on r²SCAN), at its own relaxed structure and not DFT's", "program": "UPET 0.3.1; MACE 0.3.16; ASE 3.30", "calculation": "a look by learned potentials", "values": {"volume": 11.14}, "minus_measured": {"volume": -0.2}, "vCPU_hours": 3.3, "longest_run": "The learned potentials MACE-MPA-0, PET-MAD, PET-OMat and PET-OMATPES, relaxation in each (92 atoms): 7.0 min on 4 vCPUs (AMD EPYC)", "time_is_shared_with": ["PET-MAD", "PET-OMat", "MACE-MPA-0"]}], "the local density approximation": [{"method": "LDA", "program": "our DFT code", "values": {"volume": 10.75, "a": 6.43, "b": 8.505, "c": 10.274, "α": 93.05, "β": 94.89, "γ": 90.36}, "minus_measured": {"volume": -0.59, "a": -0.119, "b": -0.121, "c": -0.217, "α": -0.2, "β": 0.02, "γ": -0.48}, "volume_above_measured_percent": -5.2, "vCPU_hours": 0.64, "longest_run": "Our DFT code, LDA relaxation (52 atoms, 18 k-points, 8 steps): 50 s on 16 vCPUs (AMD EPYC)"}], "GGAs": [{"method": "AM05", "program": "VASP 6.6.1", "values": {"volume": 11.76, "a": 6.601, "b": 8.756, "c": 10.633, "α": 93.36, "β": 94.21, "γ": 90.92}, "minus_measured": {"volume": 0.42, "a": 0.052, "b": 0.13, "c": 0.142, "α": 0.11, "β": -0.66, "γ": 0.08}, "volume_above_measured_percent": 3.8}, {"method": "BLYP", "program": "our DFT code", "values": {"volume": 12.2, "a": 6.672, "b": 8.889, "c": 10.744, "α": 93.56, "β": 94.03, "γ": 91.06}, "minus_measured": {"volume": 0.86, "a": 0.123, "b": 0.263, "c": 0.253, "α": 0.31, "β": -0.84, "γ": 0.22}, "volume_above_measured_percent": 7.6, "vCPU_hours": 0.5, "longest_run": "Our DFT code, BLYP relaxation (52 atoms, 18 k-points, 8 steps): 52 s on 16 vCPUs (Intel Xeon)"}, {"method": "PBE", "program": "VASP 6.6.1", "values": {"volume": 11.86, "a": 6.623, "b": 8.78, "c": 10.658, "α": 93.31, "β": 94.33, "γ": 90.91}, "minus_measured": {"volume": 0.52, "a": 0.074, "b": 0.154, "c": 0.167, "α": 0.06, "β": -0.54, "γ": 0.07}, "volume_above_measured_percent": 4.6}, {"method": "PBE", "program": "our DFT code", "values": {"volume": 11.87, "a": 6.624, "b": 8.785, "c": 10.655, "α": 93.29, "β": 94.32, "γ": 90.91}, "minus_measured": {"volume": 0.53, "a": 0.075, "b": 0.159, "c": 0.164, "α": 0.04, "β": -0.55, "γ": 0.07}, "volume_above_measured_percent": 4.7, "vCPU_hours": 0.43, "longest_run": "Our DFT code, PBE single point (52 atoms, 18 k-points, spin-polarised): 38 s on 16 vCPUs (AMD EPYC)"}, {"method": "PBEsol", "program": "our DFT code", "values": {"volume": 11.44, "a": 6.552, "b": 8.674, "c": 10.515, "α": 93.15, "β": 94.49, "γ": 90.72}, "minus_measured": {"volume": 0.1, "a": 0.003, "b": 0.048, "c": 0.024, "α": -0.1, "β": -0.38, "γ": -0.12}, "volume_above_measured_percent": 0.9, "vCPU_hours": 0.44, "longest_run": "Our DFT code, PBEsol single point (52 atoms, 72 k-points): 53 s on 16 vCPUs (Intel Xeon)"}, {"method": "PBEsol", "program": "VASP 6.6.1", "values": {"volume": 11.46, "a": 6.555, "b": 8.673, "c": 10.528, "α": 93.16, "β": 94.51, "γ": 90.72}, "minus_measured": {"volume": 0.12, "a": 0.006, "b": 0.047, "c": 0.037, "α": -0.09, "β": -0.36, "γ": -0.12}, "volume_above_measured_percent": 1.1}, {"method": "revPBE", "program": "our DFT code", "values": {"volume": 12.4, "a": 6.702, "b": 8.906, "c": 10.855, "α": 93.77, "β": 93.97, "γ": 91.23}, "minus_measured": {"volume": 1.06, "a": 0.153, "b": 0.28, "c": 0.364, "α": 0.52, "β": -0.9, "γ": 0.39}, "volume_above_measured_percent": 9.4, "vCPU_hours": 0.6, "longest_run": "Our DFT code, revPBE single point (52 atoms, 72 k-points): 53 s on 16 vCPUs (Intel Xeon)"}, {"method": "RPBE", "program": "our DFT code", "values": {"volume": 12.45, "a": 6.711, "b": 8.92, "c": 10.87, "α": 93.72, "β": 94.05, "γ": 91.2}, "minus_measured": {"volume": 1.11, "a": 0.162, "b": 0.294, "c": 0.379, "α": 0.47, "β": -0.82, "γ": 0.36}, "volume_above_measured_percent": 9.8, "vCPU_hours": 0.36, "longest_run": "Our DFT code, RPBE single point (52 atoms, 18 k-points, spin-polarised): 21 s on 16 vCPUs (AMD EPYC)"}], "GGAs with dispersion forces": [{"method": "BEEF-vdW", "program": "VASP 6.6.1", "values": {"volume": 11.73, "a": 6.609, "b": 8.727, "c": 10.628, "α": 93.28, "β": 94.63, "γ": 90.79}, "minus_measured": {"volume": 0.39, "a": 0.06, "b": 0.101, "c": 0.137, "α": 0.03, "β": -0.24, "γ": -0.05}, "volume_above_measured_percent": 3.5}, {"method": "optB86b-vdW", "program": "VASP 6.6.1", "values": {"volume": 11.25, "a": 6.533, "b": 8.588, "c": 10.483, "α": 93.41, "β": 94.89, "γ": 90.61}, "minus_measured": {"volume": -0.09, "a": -0.016, "b": -0.038, "c": -0.008, "α": 0.16, "β": 0.02, "γ": -0.23}, "volume_above_measured_percent": -0.8}, {"method": "optB88-vdW", "program": "VASP 6.6.1", "values": {"volume": 11.24, "a": 6.534, "b": 8.59, "c": 10.475, "α": 93.44, "β": 94.87, "γ": 90.65}, "minus_measured": {"volume": -0.1, "a": -0.015, "b": -0.036, "c": -0.016, "α": 0.19, "β": 0.0, "γ": -0.19}, "volume_above_measured_percent": -0.8}, {"method": "PBE+D3", "program": "our DFT code", "values": {"volume": 11.34, "a": 6.552, "b": 8.619, "c": 10.498, "α": 93.2, "β": 94.79, "γ": 90.65}, "minus_measured": {"volume": 0.0, "a": 0.003, "b": -0.007, "c": 0.007, "α": -0.05, "β": -0.08, "γ": -0.19}, "volume_above_measured_percent": 0.0, "vCPU_hours": 0.36, "longest_run": "Our DFT code, PBE+D3 single point (52 atoms, 72 k-points): 28 s on 16 vCPUs (Intel Xeon)"}, {"method": "rev-vdW-DF2", "program": "VASP 6.6.1", "values": {"volume": 11.32, "a": 6.546, "b": 8.614, "c": 10.494, "α": 93.32, "β": 94.86, "γ": 90.66}, "minus_measured": {"volume": -0.02, "a": -0.003, "b": -0.012, "c": 0.003, "α": 0.07, "β": -0.01, "γ": -0.18}, "volume_above_measured_percent": -0.2}, {"method": "revPBE+D3", "program": "our DFT code", "values": {"volume": 11.38, "a": 6.571, "b": 8.585, "c": 10.545, "α": 93.37, "β": 94.93, "γ": 90.69}, "minus_measured": {"volume": 0.04, "a": 0.022, "b": -0.041, "c": 0.054, "α": 0.12, "β": 0.06, "γ": -0.15}, "volume_above_measured_percent": 0.4, "vCPU_hours": 0.51, "longest_run": "Our DFT code, revPBE+D3 single point with band energies (52 atoms, 18 k-points, bands at 72 k-points): 66 s on 16 vCPUs (AMD EPYC)"}, {"method": "rVV10", "program": "VASP 6.6.1", "values": {"volume": 11.34, "a": 6.554, "b": 8.619, "c": 10.497, "α": 93.37, "β": 94.86, "γ": 90.61}, "minus_measured": {"volume": 0.0, "a": 0.005, "b": -0.007, "c": 0.006, "α": 0.12, "β": -0.01, "γ": -0.23}, "volume_above_measured_percent": 0.0}, {"method": "vdW-DF-cx", "program": "VASP 6.6.1", "values": {"volume": 11.39, "a": 6.552, "b": 8.616, "c": 10.549, "α": 93.48, "β": 94.78, "γ": 90.73}, "minus_measured": {"volume": 0.05, "a": 0.003, "b": -0.01, "c": 0.058, "α": 0.23, "β": -0.09, "γ": -0.11}, "volume_above_measured_percent": 0.5}, {"method": "vdW-DF2", "program": "VASP 6.6.1", "values": {"volume": 11.69, "a": 6.615, "b": 8.722, "c": 10.594, "α": 93.41, "β": 94.73, "γ": 90.76}, "minus_measured": {"volume": 0.35, "a": 0.066, "b": 0.096, "c": 0.103, "α": 0.16, "β": -0.14, "γ": -0.08}, "volume_above_measured_percent": 3.1}, {"method": "vdW-DF3-opt2", "program": "VASP 6.6.1", "values": {"volume": 11.21, "a": 6.526, "b": 8.589, "c": 10.457, "α": 93.33, "β": 94.87, "γ": 90.6}, "minus_measured": {"volume": -0.13, "a": -0.023, "b": -0.037, "c": -0.034, "α": 0.08, "β": 0.0, "γ": -0.24}, "volume_above_measured_percent": -1.1}], "meta-GGAs": [{"method": "LAK", "program": "VASP 6.6.1", "values": {"volume": 11.09, "a": 6.498, "b": 8.576, "c": 10.402, "α": 93.28, "β": 94.82, "γ": 90.5}, "minus_measured": {"volume": -0.25, "a": -0.051, "b": -0.05, "c": -0.089, "α": 0.03, "β": -0.05, "γ": -0.34}, "volume_above_measured_percent": -2.2}, {"method": "MS2", "program": "VASP 6.6.1", "values": {"volume": 11.25, "a": 6.519, "b": 8.617, "c": 10.469, "α": 93.18, "β": 94.6, "γ": 90.6}, "minus_measured": {"volume": -0.09, "a": -0.03, "b": -0.009, "c": -0.022, "α": -0.07, "β": -0.27, "γ": -0.24}, "volume_above_measured_percent": -0.7}, {"method": "revTPSS", "program": "VASP 6.6.1", "values": {"volume": 11.68, "a": 6.591, "b": 8.73, "c": 10.605, "α": 93.23, "β": 94.34, "γ": 90.75}, "minus_measured": {"volume": 0.34, "a": 0.042, "b": 0.104, "c": 0.114, "α": -0.02, "β": -0.53, "γ": -0.09}, "volume_above_measured_percent": 3.0}, {"method": "r²SCAN", "program": "our DFT code", "values": {"volume": 11.23, "a": 6.517, "b": 8.614, "c": 10.451, "α": 93.11, "β": 94.79, "γ": 90.56}, "minus_measured": {"volume": -0.11, "a": -0.032, "b": -0.012, "c": -0.04, "α": -0.14, "β": -0.08, "γ": -0.28}, "volume_above_measured_percent": -1.0, "vCPU_hours": 0.52, "longest_run": "Our DFT code, r²SCAN single point with band energies (52 atoms, 18 k-points, bands at 37 k-points): 46 s on 16 vCPUs (Intel Xeon)"}, {"method": "r²SCAN", "program": "VASP 6.6.1", "values": {"volume": 11.18, "a": 6.506, "b": 8.61, "c": 10.428, "α": 93.07, "β": 94.88, "γ": 90.52}, "minus_measured": {"volume": -0.16, "a": -0.043, "b": -0.016, "c": -0.063, "α": -0.18, "β": 0.01, "γ": -0.32}, "volume_above_measured_percent": -1.4}, {"method": "r²SCAN", "program": "ABINIT 10.8.3", "values": {"volume": 11.28, "a": 6.528, "b": 8.624, "c": 10.471, "α": 93.1, "β": 94.86, "γ": 90.54}, "minus_measured": {"volume": -0.06, "a": -0.021, "b": -0.002, "c": -0.02, "α": -0.15, "β": -0.01, "γ": -0.3}, "volume_above_measured_percent": -0.5}, {"method": "r²SCAN+D3", "program": "our DFT code", "values": {"volume": 10.99, "a": 6.481, "b": 8.54, "c": 10.385, "α": 93.27, "β": 94.95, "γ": 90.47}, "minus_measured": {"volume": -0.35, "a": -0.068, "b": -0.086, "c": -0.106, "α": 0.02, "β": 0.08, "γ": -0.37}, "volume_above_measured_percent": -3.0, "vCPU_hours": 0.31, "longest_run": "Our DFT code, r²SCAN+D3 single point with band energies (52 atoms, 18 k-points, bands at 88 k-points): 18 s on 16 vCPUs (AMD EPYC)"}, {"method": "r²SCAN+D4", "program": "our DFT code", "values": {"volume": 11.05, "a": 6.488, "b": 8.557, "c": 10.405, "α": 93.3, "β": 94.87, "γ": 90.5}, "minus_measured": {"volume": -0.29, "a": -0.061, "b": -0.069, "c": -0.086, "α": 0.05, "β": 0.0, "γ": -0.34}, "volume_above_measured_percent": -2.5, "vCPU_hours": 0.67, "longest_run": "Our DFT code, r²SCAN+D4 relaxation (52 atoms, 18 k-points, 7 steps): 57 s on 16 vCPUs (AMD EPYC)"}, {"method": "r²SCAN+rVV10", "program": "our DFT code", "values": {"volume": 10.96, "a": 6.471, "b": 8.527, "c": 10.383, "α": 93.39, "β": 94.94, "γ": 90.46}, "minus_measured": {"volume": -0.38, "a": -0.078, "b": -0.099, "c": -0.108, "α": 0.14, "β": 0.07, "γ": -0.38}, "volume_above_measured_percent": -3.3, "vCPU_hours": 0.54, "longest_run": "Our DFT code, r²SCAN+rVV10 single point with band energies (52 atoms, 18 k-points, bands at 29 k-points): 46 s on 16 vCPUs (AMD EPYC)"}, {"method": "SCAN", "program": "VASP 6.6.1", "values": {"volume": 11.07, "a": 6.486, "b": 8.576, "c": 10.402, "α": 93.13, "β": 94.82, "γ": 90.59}, "minus_measured": {"volume": -0.27, "a": -0.063, "b": -0.05, "c": -0.089, "α": -0.12, "β": -0.05, "γ": -0.25}, "volume_above_measured_percent": -2.4}], "hybrid functionals": [{"method": "B3LYP", "program": "our DFT code", "values": {"volume": 11.75, "a": 6.597, "b": 8.785, "c": 10.593, "α": 93.22, "β": 94.3, "γ": 90.84}, "minus_measured": {"volume": 0.41, "a": 0.048, "b": 0.159, "c": 0.102, "α": -0.03, "β": -0.57, "γ": 0.0}, "volume_above_measured_percent": 3.7, "vCPU_hours": 1.4, "longest_run": "Our DFT code, B3LYP relaxation (52 atoms, 6 k-points, 8 steps): 93 s on 16 vCPUs (Intel Xeon)"}, {"method": "HSE06", "program": "our DFT code", "values": {"volume": 11.49, "a": 6.554, "b": 8.697, "c": 10.533, "α": 93.18, "β": 94.45, "γ": 90.75}, "minus_measured": {"volume": 0.15, "a": 0.005, "b": 0.071, "c": 0.042, "α": -0.07, "β": -0.42, "γ": -0.09}, "volume_above_measured_percent": 1.4, "vCPU_hours": 0.8, "longest_run": "Our DFT code, HSE06 relaxation (52 atoms, 6 k-points, 8 steps): 49 s on 16 vCPUs (AMD EPYC)"}, {"method": "HSE06", "program": "VASP 6.6.1", "values": {"volume": 11.5, "a": 6.557, "b": 8.688, "c": 10.548, "α": 93.25, "β": 94.42, "γ": 90.79}, "minus_measured": {"volume": 0.16, "a": 0.008, "b": 0.062, "c": 0.057, "α": 0.0, "β": -0.45, "γ": -0.05}, "volume_above_measured_percent": 1.4}, {"method": "HSE06+D3", "program": "our DFT code", "values": {"volume": 10.97, "a": 6.48, "b": 8.528, "c": 10.378, "α": 93.2, "β": 94.87, "γ": 90.53}, "minus_measured": {"volume": -0.37, "a": -0.069, "b": -0.098, "c": -0.113, "α": -0.05, "β": 0.0, "γ": -0.31}, "volume_above_measured_percent": -3.2, "vCPU_hours": 1.2, "longest_run": "Our DFT code, HSE06 single point with band energies (52 atoms, 12 k-points, bands at 1 k-point): 1.7 min on 16 vCPUs (AMD EPYC)"}, {"method": "HSEsol", "program": "our DFT code", "values": {"volume": 11.18, "a": 6.499, "b": 8.611, "c": 10.437, "α": 93.17, "β": 94.54, "γ": 90.64}, "minus_measured": {"volume": -0.16, "a": -0.05, "b": -0.015, "c": -0.054, "α": -0.08, "β": -0.33, "γ": -0.2}, "volume_above_measured_percent": -1.4, "vCPU_hours": 7.8, "longest_run": "Our DFT code, HSEsol relaxation (52 atoms, 6 k-points, 9 steps): 22 min on 16 vCPUs (AMD EPYC)"}, {"method": "PBE0", "program": "our DFT code", "values": {"volume": 11.48, "a": 6.554, "b": 8.693, "c": 10.531, "α": 93.18, "β": 94.44, "γ": 90.75}, "minus_measured": {"volume": 0.14, "a": 0.005, "b": 0.067, "c": 0.04, "α": -0.07, "β": -0.43, "γ": -0.09}, "volume_above_measured_percent": 1.3, "vCPU_hours": 1.2, "longest_run": "Our DFT code, PBE0 relaxation (52 atoms, 6 k-points, 9 steps): 67 s on 16 vCPUs (AMD EPYC)"}, {"method": "r²SCAN0", "program": "our DFT code", "values": {"volume": 11.07, "a": 6.483, "b": 8.58, "c": 10.401, "α": 93.14, "β": 94.79, "γ": 90.56}, "minus_measured": {"volume": -0.27, "a": -0.066, "b": -0.046, "c": -0.09, "α": -0.11, "β": -0.08, "γ": -0.28}, "volume_above_measured_percent": -2.3, "vCPU_hours": 1.2, "longest_run": "Our DFT code, r²SCAN0 single point with band energies (52 atoms, 12 k-points, bands at 1 k-point): 1.8 min on 16 vCPUs (Intel Xeon)"}, {"method": "r²SCANh", "program": "our DFT code", "values": {"volume": 11.16, "a": 6.503, "b": 8.601, "c": 10.429, "α": 93.14, "β": 94.79, "γ": 90.57}, "minus_measured": {"volume": -0.18, "a": -0.046, "b": -0.025, "c": -0.062, "α": -0.11, "β": -0.08, "γ": -0.27}, "volume_above_measured_percent": -1.5, "vCPU_hours": 2.4, "longest_run": "Our DFT code, r²SCANh relaxation (52 atoms, 6 k-points, 8 steps): 3.3 min on 16 vCPUs (AMD EPYC)"}]}, "without_a_value": [{"methods": ["r²SCAN-L in VASP"], "why": "Our set-up doesn't run it."}, {"methods": ["OFR2 in VASP"], "why": "Our set-up doesn't run it."}]}